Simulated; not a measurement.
{"formula": "SrIn2O4", "space_group": "Pnma", "property": "cell", "units": {"volume": "Å³ per atom", "a": "Å", "b": "Å", "c": "Å"}, "notes": ["The measured volume is a single paper's, mostly at room temperature, and other papers' can differ from it by 1 or 2%.", "A calculated cell leaves out zero-point and thermal expansion, unless its method names them.", "The starting structure is a measured one from the Crystallography Open Database, with 28 atoms in the primitive cell.", "A method without structure_from relaxed the crystal itself. Its time sums all of its runs on this crystal, with any search of magnetic orders. A method with structure_from starts from that ground state, whose runs its time leaves out, and so does one with relaxed_again_from, which then relaxes the crystal by its own method. Runs on elements and free atoms, which many crystals share, are mostly left out too. Machines differ, so like runs' times can differ severalfold. K-points are counted before symmetry."], "measured": [{"quantity": "volume", "value": 13.1, "conditions": "at an unlisted temperature", "source": "Zeitschrift für anorganische und allgemeine Chemie, 1973; COD 2002261"}, {"quantity": "a", "value": 9.809, "conditions": "at an unlisted temperature", "source": "Zeitschrift für anorganische und allgemeine Chemie, 1973; COD 2002261"}, {"quantity": "b", "value": 3.265, "conditions": "at an unlisted temperature", "source": "Zeitschrift für anorganische und allgemeine Chemie, 1973; COD 2002261"}, {"quantity": "c", "value": 11.449, "conditions": "at an unlisted temperature", "source": "Zeitschrift für anorganische und allgemeine Chemie, 1973; COD 2002261"}], "calculated": {"the local density approximation": [{"method": "LDA", "program": "our DFT code", "values": {"volume": 12.78, "a": 9.693, "b": 3.243, "c": 11.383}, "minus_measured": {"volume": -0.32, "a": -0.116, "b": -0.022, "c": -0.066}, "volume_above_measured_percent": -2.4, "vCPU_hours": 0.14, "longest_run": "Our DFT code, LDA single point (28 atoms, 108 k-points): 28 s on 4 vCPUs (AMD EPYC)"}], "GGAs": [{"method": "AM05", "program": "VASP 6.6.1", "values": {"volume": 13.26, "a": 9.833, "b": 3.277, "c": 11.524}, "minus_measured": {"volume": 0.16, "a": 0.024, "b": 0.012, "c": 0.075}, "volume_above_measured_percent": 1.3}, {"method": "BLYP", "program": "our DFT code", "values": {"volume": 14.24, "a": 10.098, "b": 3.353, "c": 11.777}, "minus_measured": {"volume": 1.14, "a": 0.289, "b": 0.088, "c": 0.328}, "volume_above_measured_percent": 8.8, "vCPU_hours": 0.23, "longest_run": "Our DFT code, BLYP relaxation (28 atoms, 24 k-points, 6 steps): 28 s on 4 vCPUs (AMD EPYC)"}, {"method": "PBE", "program": "VASP 6.6.1", "values": {"volume": 13.75, "a": 9.965, "b": 3.317, "c": 11.649}, "minus_measured": {"volume": 0.65, "a": 0.156, "b": 0.052, "c": 0.2}, "volume_above_measured_percent": 5.0}, {"method": "PBE", "program": "our DFT code", "values": {"volume": 13.75, "a": 9.962, "b": 3.317, "c": 11.653}, "minus_measured": {"volume": 0.65, "a": 0.153, "b": 0.052, "c": 0.204}, "volume_above_measured_percent": 5.0, "vCPU_hours": 0.14, "longest_run": "Our DFT code, PBE single point (28 atoms, 108 k-points): 25 s on 4 vCPUs (AMD EPYC)"}, {"method": "PBEsol", "program": "our DFT code", "values": {"volume": 13.19, "a": 9.807, "b": 3.275, "c": 11.501}, "minus_measured": {"volume": 0.09, "a": -0.002, "b": 0.01, "c": 0.052}, "volume_above_measured_percent": 0.8, "vCPU_hours": 0.16, "longest_run": "Our DFT code, PBEsol single point (28 atoms, 108 k-points): 28 s on 4 vCPUs (AMD EPYC)"}, {"method": "PBEsol", "program": "VASP 6.6.1", "values": {"volume": 13.19, "a": 9.81, "b": 3.275, "c": 11.497}, "minus_measured": {"volume": 0.09, "a": 0.001, "b": 0.01, "c": 0.048}, "volume_above_measured_percent": 0.7}, {"method": "revPBE", "program": "our DFT code", "values": {"volume": 14.06, "a": 10.049, "b": 3.339, "c": 11.735}, "minus_measured": {"volume": 0.96, "a": 0.24, "b": 0.074, "c": 0.286}, "volume_above_measured_percent": 7.4, "vCPU_hours": 0.19, "longest_run": "Our DFT code, revPBE single point (28 atoms, 108 k-points): 28 s on 4 vCPUs (AMD EPYC)"}, {"method": "RPBE", "program": "our DFT code", "values": {"volume": 14.18, "a": 10.081, "b": 3.348, "c": 11.766}, "minus_measured": {"volume": 1.08, "a": 0.272, "b": 0.083, "c": 0.317}, "volume_above_measured_percent": 8.3, "vCPU_hours": 0.23, "longest_run": "Our DFT code, RPBE relaxation (28 atoms, 24 k-points, 6 steps): 28 s on 4 vCPUs (AMD EPYC)"}], "GGAs with dispersion forces": [{"method": "BEEF-vdW", "program": "VASP 6.6.1", "values": {"volume": 13.91, "a": 10.004, "b": 3.331, "c": 11.692}, "minus_measured": {"volume": 0.81, "a": 0.195, "b": 0.066, "c": 0.243}, "volume_above_measured_percent": 6.2}, {"method": "optB86b-vdW", "program": "VASP 6.6.1", "values": {"volume": 13.41, "a": 9.864, "b": 3.295, "c": 11.552}, "minus_measured": {"volume": 0.31, "a": 0.055, "b": 0.03, "c": 0.103}, "volume_above_measured_percent": 2.4}, {"method": "optB88-vdW", "program": "VASP 6.6.1", "values": {"volume": 13.56, "a": 9.903, "b": 3.306, "c": 11.599}, "minus_measured": {"volume": 0.46, "a": 0.094, "b": 0.041, "c": 0.15}, "volume_above_measured_percent": 3.6}, {"method": "PBE+D3", "program": "our DFT code", "values": {"volume": 13.46, "a": 9.876, "b": 3.296, "c": 11.575}, "minus_measured": {"volume": 0.36, "a": 0.067, "b": 0.031, "c": 0.126}, "volume_above_measured_percent": 2.8, "vCPU_hours": 0.13, "longest_run": "Our DFT code, PBE+D3 single point (28 atoms, 108 k-points): 25 s on 4 vCPUs (AMD EPYC)"}, {"method": "rev-vdW-DF2", "program": "VASP 6.6.1", "values": {"volume": 13.45, "a": 9.876, "b": 3.298, "c": 11.562}, "minus_measured": {"volume": 0.35, "a": 0.067, "b": 0.033, "c": 0.113}, "volume_above_measured_percent": 2.7}, {"method": "revPBE+D3", "program": "our DFT code", "values": {"volume": 13.48, "a": 9.881, "b": 3.298, "c": 11.584}, "minus_measured": {"volume": 0.38, "a": 0.072, "b": 0.033, "c": 0.135}, "volume_above_measured_percent": 3.0, "vCPU_hours": 0.17, "longest_run": "Our DFT code, revPBE+D3 single point (28 atoms, 108 k-points): 28 s on 4 vCPUs (AMD EPYC)"}, {"method": "rVV10", "program": "VASP 6.6.1", "values": {"volume": 13.87, "a": 9.977, "b": 3.332, "c": 11.683}, "minus_measured": {"volume": 0.77, "a": 0.168, "b": 0.067, "c": 0.234}, "volume_above_measured_percent": 5.9}, {"method": "vdW-DF-cx", "program": "VASP 6.6.1", "values": {"volume": 13.27, "a": 9.823, "b": 3.283, "c": 11.521}, "minus_measured": {"volume": 0.17, "a": 0.014, "b": 0.018, "c": 0.072}, "volume_above_measured_percent": 1.3}, {"method": "vdW-DF2", "program": "VASP 6.6.1", "values": {"volume": 14.48, "a": 10.142, "b": 3.378, "c": 11.836}, "minus_measured": {"volume": 1.38, "a": 0.333, "b": 0.113, "c": 0.387}, "volume_above_measured_percent": 10.6}, {"method": "vdW-DF3-opt2", "program": "VASP 6.6.1", "values": {"volume": 13.38, "a": 9.854, "b": 3.292, "c": 11.551}, "minus_measured": {"volume": 0.28, "a": 0.045, "b": 0.027, "c": 0.102}, "volume_above_measured_percent": 2.2}], "meta-GGAs": [{"method": "LAK", "program": "VASP 6.6.1", "values": {"volume": 13.69, "a": 9.963, "b": 3.307, "c": 11.635}, "minus_measured": {"volume": 0.59, "a": 0.154, "b": 0.042, "c": 0.186}, "volume_above_measured_percent": 4.5}, {"method": "MS2", "program": "VASP 6.6.1", "values": {"volume": 13.27, "a": 9.833, "b": 3.279, "c": 11.527}, "minus_measured": {"volume": 0.17, "a": 0.024, "b": 0.014, "c": 0.078}, "volume_above_measured_percent": 1.4}, {"method": "revTPSS", "program": "VASP 6.6.1", "values": {"volume": 13.38, "a": 9.854, "b": 3.292, "c": 11.551}, "minus_measured": {"volume": 0.28, "a": 0.045, "b": 0.027, "c": 0.102}, "volume_above_measured_percent": 2.2}, {"method": "r²SCAN", "program": "our DFT code", "values": {"volume": 13.29, "a": 9.85, "b": 3.276, "c": 11.531}, "minus_measured": {"volume": 0.19, "a": 0.041, "b": 0.011, "c": 0.082}, "volume_above_measured_percent": 1.5, "vCPU_hours": 0.24, "longest_run": "Our DFT code, r²SCAN single point (28 atoms, 108 k-points): 46 s on 4 vCPUs (Intel Xeon Platinum 8259CL)"}, {"method": "r²SCAN", "program": "VASP 6.6.1", "values": {"volume": 13.29, "a": 9.85, "b": 3.276, "c": 11.533}, "minus_measured": {"volume": 0.19, "a": 0.041, "b": 0.011, "c": 0.084}, "volume_above_measured_percent": 1.5}, {"method": "r²SCAN", "program": "ABINIT 10.8.3", "values": {"volume": 13.28, "a": 9.847, "b": 3.276, "c": 11.525}, "minus_measured": {"volume": 0.18, "a": 0.038, "b": 0.011, "c": 0.076}, "volume_above_measured_percent": 1.4}, {"method": "r²SCAN+D3", "program": "our DFT code", "values": {"volume": 13.16, "a": 9.813, "b": 3.267, "c": 11.496}, "minus_measured": {"volume": 0.06, "a": 0.004, "b": 0.002, "c": 0.047}, "volume_above_measured_percent": 0.5, "vCPU_hours": 0.25, "longest_run": "Our DFT code, r²SCAN+D3 single point (28 atoms, 24 k-points, spin-polarised): 19 s on 4 vCPUs (AMD EPYC)"}, {"method": "r²SCAN+D4", "program": "our DFT code", "values": {"volume": 13.19, "a": 9.823, "b": 3.269, "c": 11.506}, "minus_measured": {"volume": 0.09, "a": 0.014, "b": 0.004, "c": 0.057}, "volume_above_measured_percent": 0.8, "vCPU_hours": 0.27, "longest_run": "Our DFT code, r²SCAN+D4 single point (28 atoms, 24 k-points, spin-polarised): 22 s on 4 vCPUs (AMD EPYC)"}, {"method": "r²SCAN+rVV10", "program": "our DFT code", "values": {"volume": 13.15, "a": 9.809, "b": 3.267, "c": 11.494}, "minus_measured": {"volume": 0.05, "a": 0.0, "b": 0.002, "c": 0.045}, "volume_above_measured_percent": 0.5, "vCPU_hours": 0.27, "longest_run": "Our DFT code, r²SCAN+rVV10 single point with band energies (28 atoms, 24 k-points, bands at 71 k-points): 20 s on 16 vCPUs (AMD EPYC)"}, {"method": "SCAN", "program": "VASP 6.6.1", "values": {"volume": 13.2, "a": 9.825, "b": 3.271, "c": 11.504}, "minus_measured": {"volume": 0.1, "a": 0.016, "b": 0.006, "c": 0.055}, "volume_above_measured_percent": 0.8}], "hybrid functionals": [{"method": "B3LYP", "program": "our DFT code", "values": {"volume": 13.66, "a": 9.96, "b": 3.303, "c": 11.624}, "minus_measured": {"volume": 0.56, "a": 0.151, "b": 0.038, "c": 0.175}, "volume_above_measured_percent": 4.3, "vCPU_hours": 2.0, "longest_run": "Our DFT code, B3LYP relaxation (28 atoms, 12 k-points, 6 steps): 5.6 min on 16 vCPUs (Intel Xeon)"}, {"method": "HSE06", "program": "our DFT code", "values": {"volume": 13.23, "a": 9.847, "b": 3.268, "c": 11.514}, "minus_measured": {"volume": 0.13, "a": 0.038, "b": 0.003, "c": 0.065}, "volume_above_measured_percent": 1.1, "vCPU_hours": 0.94, "longest_run": "Our DFT code, HSE06 relaxation (28 atoms, 12 k-points, 4 steps): 1.8 min on 16 vCPUs (AMD EPYC)"}, {"method": "HSE06", "program": "VASP 6.6.1", "values": {"volume": 13.23, "a": 9.844, "b": 3.268, "c": 11.514}, "minus_measured": {"volume": 0.13, "a": 0.035, "b": 0.003, "c": 0.065}, "volume_above_measured_percent": 1.0}, {"method": "HSE06+D3", "program": "our DFT code", "values": {"volume": 12.87, "a": 9.734, "b": 3.243, "c": 11.417}, "minus_measured": {"volume": -0.23, "a": -0.075, "b": -0.022, "c": -0.032}, "volume_above_measured_percent": -1.7, "vCPU_hours": 0.65, "longest_run": "Our DFT code, HSE06 single point with band energies (28 atoms, 24 k-points, bands at 3 k-points): 40 s on 16 vCPUs (AMD EPYC)"}, {"method": "HSEsol", "program": "our DFT code", "values": {"volume": 12.87, "a": 9.741, "b": 3.242, "c": 11.413}, "minus_measured": {"volume": -0.23, "a": -0.068, "b": -0.023, "c": -0.036}, "volume_above_measured_percent": -1.7, "vCPU_hours": 3.6, "longest_run": "Our DFT code, HSEsol relaxation (28 atoms, 12 k-points, 6 steps): 9.8 min on 16 vCPUs (AMD EPYC)"}, {"method": "PBE0", "program": "our DFT code", "values": {"volume": 13.22, "a": 9.84, "b": 3.268, "c": 11.509}, "minus_measured": {"volume": 0.12, "a": 0.031, "b": 0.003, "c": 0.06}, "volume_above_measured_percent": 0.9, "vCPU_hours": 0.93, "longest_run": "Our DFT code, PBE0 relaxation (28 atoms, 12 k-points, 5 steps): 64 s on 16 vCPUs (Intel Xeon)"}, {"method": "r²SCAN0", "program": "our DFT code", "values": {"volume": 13.0, "a": 9.786, "b": 3.248, "c": 11.452}, "minus_measured": {"volume": -0.1, "a": -0.023, "b": -0.017, "c": 0.003}, "volume_above_measured_percent": -0.7, "vCPU_hours": 0.93, "longest_run": "Our DFT code, r²SCAN0 single point with band energies (28 atoms, 24 k-points, bands at 3 k-points): 77 s on 16 vCPUs (Intel Xeon)"}, {"method": "r²SCANh", "program": "our DFT code", "values": {"volume": 13.17, "a": 9.823, "b": 3.264, "c": 11.497}, "minus_measured": {"volume": 0.07, "a": 0.014, "b": -0.001, "c": 0.048}, "volume_above_measured_percent": 0.5, "vCPU_hours": 0.67, "longest_run": "Our DFT code, r²SCAN single point (28 atoms, 108 k-points): 46 s on 4 vCPUs (Intel Xeon Platinum 8259CL)"}]}, "without_a_value": [{"methods": ["r²SCAN-L in VASP"], "why": "Our set-up doesn't run it."}, {"methods": ["OFR2 in VASP"], "why": "Our set-up doesn't run it."}]}